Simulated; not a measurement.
{"formula": "Ni3S2", "space_group": "R32", "property": "Sommerfeld coefficient", "units": {"Sommerfeld coefficient": "mJ/(mol K²)"}, "notes": ["A measured coefficient includes the enhancement of the electrons' mass by phonons and by spin fluctuations.", "The measured volume is a single paper's, mostly at room temperature, and other papers' can differ from it by 1 or 2%.", "A value from a ground state's bands leaves out spin–orbit coupling.", "The starting structure is a measured one from the Crystallography Open Database, with 5 atoms in the primitive cell.", "The ground states with a U are in PBE+U (U = 6.2 eV on Ni).", "Each ground state has the lowest of a few collinear magnetic orders, which needn't be the real crystal's.", "A method without structure_from relaxed the crystal itself. Its time sums all of its runs on this crystal, with any search of magnetic orders. A method with structure_from starts from that ground state, whose runs its time leaves out, and so does one with relaxed_again_from, which then relaxes the crystal by its own method. Runs on elements and free atoms, which many crystals share, are mostly left out too. Machines differ, so like runs' times can differ severalfold. K-points are counted before symmetry."], "measured": [{"quantity": "Sommerfeld coefficient", "value": 8.1, "conditions": "at low temperatures, by heat-pulse calorimetry", "source": "Metcalf et al., Physical Review B, 1994"}], "calculated": {"the local density approximation": [{"method": "LDA's bands alone, averaged over about 0.1 eV", "program": "our DFT code", "values": {"Sommerfeld coefficient": 4.21}, "minus_measured": {"Sommerfeld coefficient": -3.89}, "volume_above_measured_percent": -8.4, "magnetic_order": "none", "vCPU_hours": 0.15, "longest_run": "Our DFT code, LDA relaxation (5 atoms, 686 k-points, 5 steps): 32 s on 4 vCPUs (Intel Xeon)"}], "GGAs": [{"method": "AM05's bands alone, averaged over about 0.1 eV", "program": "VASP 6.6.1", "values": {"Sommerfeld coefficient": 4.43}, "minus_measured": {"Sommerfeld coefficient": -3.67}, "volume_above_measured_percent": -5.8, "magnetic_order": "none"}, {"method": "BLYP's bands alone, averaged over about 0.1 eV", "program": "our DFT code", "values": {"Sommerfeld coefficient": 5.64}, "minus_measured": {"Sommerfeld coefficient": -2.46}, "volume_above_measured_percent": 6.2, "magnetic_order": "none", "vCPU_hours": 0.16, "longest_run": "Our DFT code, BLYP relaxation (5 atoms, 9×9×9 k-mesh, 6 steps): 45 s on 4 vCPUs (Intel Xeon)"}, {"method": "PBE's bands alone, averaged over about 0.1 eV", "program": "VASP 6.6.1", "values": {"Sommerfeld coefficient": 4.92}, "minus_measured": {"Sommerfeld coefficient": -3.18}, "volume_above_measured_percent": -0.7, "magnetic_order": "none"}, {"method": "PBE's bands alone, averaged over about 0.1 eV", "program": "our DFT code", "values": {"Sommerfeld coefficient": 4.9}, "minus_measured": {"Sommerfeld coefficient": -3.2}, "volume_above_measured_percent": -0.8, "magnetic_order": "none", "vCPU_hours": 0.15, "longest_run": "Our DFT code, PBE relaxation (5 atoms, 9×9×9 k-mesh, 5 steps): 32 s on 4 vCPUs (Intel Xeon)"}, {"method": "PBEsol's bands alone, averaged over about 0.1 eV", "program": "our DFT code", "values": {"Sommerfeld coefficient": 4.43}, "minus_measured": {"Sommerfeld coefficient": -3.67}, "volume_above_measured_percent": -5.6, "magnetic_order": "none", "vCPU_hours": 0.13, "longest_run": "Our DFT code, PBEsol relaxation (5 atoms, 9×9×9 k-mesh, 5 steps): 31 s on 4 vCPUs (Intel Xeon)"}, {"method": "PBEsol's bands alone, averaged over about 0.1 eV", "program": "VASP 6.6.1", "values": {"Sommerfeld coefficient": 4.46}, "minus_measured": {"Sommerfeld coefficient": -3.64}, "volume_above_measured_percent": -5.5, "magnetic_order": "none"}, {"method": "revPBE's bands alone, averaged over about 0.1 eV", "program": "our DFT code", "values": {"Sommerfeld coefficient": 5.11}, "minus_measured": {"Sommerfeld coefficient": -2.99}, "volume_above_measured_percent": 1.4, "magnetic_order": "none", "vCPU_hours": 0.17, "longest_run": "Our DFT code, revPBE relaxation (5 atoms, 9×9×9 k-mesh, 7 steps): 51 s on 4 vCPUs (Intel Xeon)"}, {"method": "RPBE's bands alone, averaged over about 0.1 eV", "program": "our DFT code", "values": {"Sommerfeld coefficient": 5.2}, "minus_measured": {"Sommerfeld coefficient": -2.9}, "volume_above_measured_percent": 2.3, "magnetic_order": "none", "vCPU_hours": 0.16, "longest_run": "Our DFT code, RPBE relaxation (5 atoms, 9×9×9 k-mesh, 7 steps): 51 s on 4 vCPUs (Intel Xeon)"}], "GGAs with dispersion forces": [{"method": "BEEF-vdW's bands alone, averaged over about 0.1 eV", "program": "VASP 6.6.1", "values": {"Sommerfeld coefficient": 5.29}, "minus_measured": {"Sommerfeld coefficient": -2.81}, "volume_above_measured_percent": 1.4, "magnetic_order": "none"}, {"method": "optB86b-vdW's bands alone, averaged over about 0.1 eV", "program": "VASP 6.6.1", "values": {"Sommerfeld coefficient": 4.8}, "minus_measured": {"Sommerfeld coefficient": -3.3}, "volume_above_measured_percent": -2.8, "magnetic_order": "none"}, {"method": "optB88-vdW's bands alone, averaged over about 0.1 eV", "program": "VASP 6.6.1", "values": {"Sommerfeld coefficient": 5.07}, "minus_measured": {"Sommerfeld coefficient": -3.03}, "volume_above_measured_percent": -0.4, "magnetic_order": "none"}, {"method": "PBE+D3's bands alone, averaged over about 0.1 eV", "program": "our DFT code", "caution": "Some of these results are doubtful; see the notes after them.", "values": {"Sommerfeld coefficient": 4.66}, "minus_measured": {"Sommerfeld coefficient": -3.44}, "volume_above_measured_percent": -4.2, "magnetic_order": "none", "vCPU_hours": 0.14, "longest_run": "Our DFT code, PBE+D3 relaxation (5 atoms, 9×9×9 k-mesh, 5 steps): 35 s on 4 vCPUs (Intel Xeon)", "notes_on_the_results": {"notes": ["D3's coefficients change steeply with this crystal's size, which may have given it a false cell, energy, modulus or magnetic order."]}}, {"method": "rev-vdW-DF2's bands alone, averaged over about 0.1 eV", "program": "VASP 6.6.1", "values": {"Sommerfeld coefficient": 4.82}, "minus_measured": {"Sommerfeld coefficient": -3.28}, "volume_above_measured_percent": -2.5, "magnetic_order": "none"}, {"method": "revPBE+D3's bands alone, averaged over about 0.1 eV", "program": "our DFT code", "caution": "Some of these results are doubtful; see the notes after them.", "values": {"Sommerfeld coefficient": 4.6}, "minus_measured": {"Sommerfeld coefficient": -3.5}, "volume_above_measured_percent": -5.6, "magnetic_order": "none", "vCPU_hours": 0.14, "longest_run": "Our DFT code, revPBE+D3 relaxation (5 atoms, 9×9×9 k-mesh, 5 steps): 36 s on 4 vCPUs (Intel Xeon)", "notes_on_the_results": {"notes": ["D3's coefficients change steeply with this crystal's size, which may have given it a false cell, energy, modulus or magnetic order."]}}, {"method": "rVV10's bands alone, averaged over about 0.1 eV", "program": "VASP 6.6.1", "values": {"Sommerfeld coefficient": 5.24}, "minus_measured": {"Sommerfeld coefficient": -2.86}, "volume_above_measured_percent": 1.7, "magnetic_order": "none"}, {"method": "vdW-DF-cx's bands alone, averaged over about 0.1 eV", "program": "VASP 6.6.1", "values": {"Sommerfeld coefficient": 4.64}, "minus_measured": {"Sommerfeld coefficient": -3.46}, "volume_above_measured_percent": -4.5, "magnetic_order": "none"}, {"method": "vdW-DF2's bands alone, averaged over about 0.1 eV", "program": "VASP 6.6.1", "values": {"Sommerfeld coefficient": 6.22}, "minus_measured": {"Sommerfeld coefficient": -1.88}, "volume_above_measured_percent": 10.2, "magnetic_order": "none"}, {"method": "vdW-DF3-opt2's bands alone, averaged over about 0.1 eV", "program": "VASP 6.6.1", "values": {"Sommerfeld coefficient": 4.78}, "minus_measured": {"Sommerfeld coefficient": -3.32}, "volume_above_measured_percent": -2.9, "magnetic_order": "none"}], "meta-GGAs": [{"method": "LAK's bands alone, averaged over about 0.1 eV", "program": "VASP 6.6.1", "values": {"Sommerfeld coefficient": 5.54}, "minus_measured": {"Sommerfeld coefficient": -2.56}, "volume_above_measured_percent": 2.7, "magnetic_order": "none"}, {"method": "MS2's bands alone, averaged over about 0.1 eV", "program": "VASP 6.6.1", "qualified_as": {"Sommerfeld coefficient": "in its own antiferromagnetic order"}, "notes": ["The ground state's runs didn't search the filling of the open d or f shell, so a state of lower energy, perhaps with a gap, may have been missed."], "values": {"Sommerfeld coefficient": 3.66}, "minus_measured": {"Sommerfeld coefficient": -4.44}, "volume_above_measured_percent": -3.6, "magnetic_order": "antiferromagnetic"}, {"method": "OFR2's bands alone, averaged over about 0.1 eV", "program": "VASP 6.6.1", "values": {"Sommerfeld coefficient": 4.78}, "minus_measured": {"Sommerfeld coefficient": -3.32}, "volume_above_measured_percent": -4.4, "magnetic_order": "none"}, {"method": "revTPSS's bands alone, averaged over about 0.1 eV", "program": "VASP 6.6.1", "values": {"Sommerfeld coefficient": 4.63}, "minus_measured": {"Sommerfeld coefficient": -3.47}, "volume_above_measured_percent": -5.1, "magnetic_order": "none"}, {"method": "r²SCAN's bands alone, averaged over about 0.1 eV", "program": "our DFT code", "values": {"Sommerfeld coefficient": 4.76}, "minus_measured": {"Sommerfeld coefficient": -3.34}, "volume_above_measured_percent": -3.5, "magnetic_order": "none", "vCPU_hours": 0.16, "longest_run": "Our DFT code, r²SCAN relaxation (5 atoms, 9×9×9 k-mesh, 5 steps): 49 s on 4 vCPUs (AMD EPYC)"}, {"method": "r²SCAN's bands alone, averaged over about 0.1 eV", "program": "VASP 6.6.1", "values": {"Sommerfeld coefficient": 4.79}, "minus_measured": {"Sommerfeld coefficient": -3.31}, "volume_above_measured_percent": -3.5, "magnetic_order": "none"}, {"method": "r²SCAN's bands alone, averaged over about 0.1 eV", "program": "ABINIT 10.8.3", "values": {"Sommerfeld coefficient": 4.81}, "minus_measured": {"Sommerfeld coefficient": -3.29}, "volume_above_measured_percent": -3.0, "magnetic_order": "none"}, {"method": "r²SCAN+D3's bands alone, averaged over about 0.1 eV", "program": "our DFT code", "values": {"Sommerfeld coefficient": 4.64}, "minus_measured": {"Sommerfeld coefficient": -3.46}, "volume_above_measured_percent": -4.9, "magnetic_order": "none", "vCPU_hours": 0.22, "longest_run": "Our DFT code, r²SCAN+D3 single point (5 atoms, 500 k-points, spin-polarised, light settings): 52 s on 4 vCPUs (Intel Xeon)"}, {"method": "r²SCAN+D4's bands alone, averaged over about 0.1 eV", "program": "our DFT code", "values": {"Sommerfeld coefficient": 4.69}, "minus_measured": {"Sommerfeld coefficient": -3.41}, "volume_above_measured_percent": -4.4, "magnetic_order": "none", "vCPU_hours": 0.23, "longest_run": "Our DFT code, r²SCAN+D4 single point (5 atoms, 500 k-points, spin-polarised, light settings): 56 s on 4 vCPUs (Intel Xeon)"}, {"method": "r²SCAN+rVV10's bands alone, averaged over about 0.1 eV", "program": "our DFT code", "values": {"Sommerfeld coefficient": 4.66}, "minus_measured": {"Sommerfeld coefficient": -3.44}, "volume_above_measured_percent": -4.6, "magnetic_order": "none", "vCPU_hours": 0.24, "longest_run": "Our DFT code, r²SCAN+rVV10 single point (5 atoms, 500 k-points, spin-polarised, light settings): 57 s on 4 vCPUs (Intel Xeon)"}, {"method": "r²SCAN-L's bands alone, averaged over about 0.1 eV", "program": "VASP 6.6.1", "values": {"Sommerfeld coefficient": 5.2}, "minus_measured": {"Sommerfeld coefficient": -2.9}, "volume_above_measured_percent": -1.4, "magnetic_order": "none"}], "functionals with a Hubbard U": [{"method": "PBE+U's bands alone, averaged over about 0.1 eV", "program": "our DFT code", "qualified_as": {"Sommerfeld coefficient": "in its own ferrimagnetic order"}, "values": {"Sommerfeld coefficient": 5.07}, "minus_measured": {"Sommerfeld coefficient": -3.03}, "volume_above_measured_percent": 18.7, "magnetic_order": "ferrimagnetic", "vCPU_hours": 12, "longest_run": "Our DFT code, PBE+U relaxation (5 atoms, 490 k-points, spin-polarised, 11 steps): 12 min on 16 vCPUs (Intel Xeon)", "notes_on_the_results": {"notes": ["Its relaxed structure has space group C2, to within 0.1 Å.", "Its ground state is ferrimagnetic by opposed spins, unequal in size or number, on sites that are all alike in the starting structure."]}}]}, "without_a_value": [{"methods": ["SCAN in VASP"], "why": "Our set-up doesn't run it."}]}